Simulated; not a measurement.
{"formula": "Y2C", "space_group": "R-3m", "property": "cell", "units": {"volume": "Å³ per atom", "a": "Å", "c": "Å"}, "notes": ["The measured volume is a single paper's, mostly at room temperature, and other papers' can differ from it by 1 or 2%.", "A calculated cell leaves out zero-point and thermal expansion, unless its method names them.", "The starting structure is a measured one from the Crystallography Open Database, with 3 atoms in the primitive cell.", "Each ground state has the lowest of a few collinear magnetic orders, which needn't be the real crystal's.", "A method without structure_from relaxed the crystal itself. Its time sums all of its runs on this crystal, with any search of magnetic orders. A method with structure_from starts from that ground state, whose runs its time leaves out, and so does one with relaxed_again_from, which then relaxes the crystal by its own method. Runs on elements and free atoms, which many crystals share, are mostly left out too. Machines differ, so like runs' times can differ severalfold. K-points are counted before symmetry."], "measured": [{"quantity": "volume", "value": 22.71, "conditions": "at an unlisted temperature", "source": "Maehlen et al., Journal of Alloys and Compounds 351, 151, 2003; COD 1531888"}, {"quantity": "a", "value": 3.625, "conditions": "at an unlisted temperature", "source": "Maehlen et al., Journal of Alloys and Compounds 351, 151, 2003; COD 1531888"}, {"quantity": "c", "value": 17.964, "conditions": "at an unlisted temperature", "source": "Maehlen et al., Journal of Alloys and Compounds 351, 151, 2003; COD 1531888"}], "calculated": {"learned potentials": [{"method": "MACE-MPA-0 (a learned potential that was trained on PBE), at its own relaxed structure and not DFT's", "program": "UPET 0.3.1; MACE 0.3.16; ASE 3.30", "calculation": "a look by learned potentials", "notes": ["If its parts are held together only weakly, the volume can be far off, since the energy then changes little with the gaps between them and no potential has dispersion."], "values": {"volume": 23.34}, "minus_measured": {"volume": 0.63}, "vCPU_hours": 0.2, "longest_run": "The learned potentials MACE-MPA-0, PET-MAD, PET-OMat and PET-OMATPES, relaxation in each (4 atoms): 24 s on 4 vCPUs (AMD EPYC)", "time_is_shared_with": ["PET-OMATPES", "PET-OMat"]}, {"method": "PET-OMat (a learned potential that was trained on PBE), at its own relaxed structure and not DFT's", "program": "UPET 0.3.1; MACE 0.3.16; ASE 3.30", "calculation": "a look by learned potentials", "notes": ["If its parts are held together only weakly, the volume can be far off, since the energy then changes little with the gaps between them and no potential has dispersion."], "values": {"volume": 22.91}, "minus_measured": {"volume": 0.2}, "vCPU_hours": 0.2, "longest_run": "The learned potentials MACE-MPA-0, PET-MAD, PET-OMat and PET-OMATPES, relaxation in each (4 atoms): 24 s on 4 vCPUs (AMD EPYC)", "time_is_shared_with": ["PET-OMATPES", "MACE-MPA-0"]}, {"method": "PET-OMATPES (a learned potential that was trained on r²SCAN), at its own relaxed structure and not DFT's", "program": "UPET 0.3.1; MACE 0.3.16; ASE 3.30", "calculation": "a look by learned potentials", "notes": ["If its parts are held together only weakly, the volume can be far off, since the energy then changes little with the gaps between them and no potential has dispersion."], "values": {"volume": 23.19}, "minus_measured": {"volume": 0.48}, "vCPU_hours": 0.2, "longest_run": "The learned potentials MACE-MPA-0, PET-MAD, PET-OMat and PET-OMATPES, relaxation in each (4 atoms): 24 s on 4 vCPUs (AMD EPYC)", "time_is_shared_with": ["PET-OMat", "MACE-MPA-0"]}], "the local density approximation": [{"method": "LDA", "program": "our DFT code", "values": {"volume": 21.65, "a": 3.524, "c": 18.119}, "minus_measured": {"volume": -1.06, "a": -0.101, "c": 0.155}, "volume_above_measured_percent": -4.7, "magnetic_order": "none", "vCPU_hours": 0.12, "longest_run": "Our DFT code, LDA single point (6 atoms, 250 k-points, spin-polarised, light settings): 8 s on 4 vCPUs (Intel Xeon)"}], "GGAs": [{"method": "BLYP", "program": "our DFT code", "values": {"volume": 23.73, "a": 3.65, "c": 18.52}, "minus_measured": {"volume": 1.02, "a": 0.025, "c": 0.556}, "volume_above_measured_percent": 4.5, "magnetic_order": "ferromagnetic, undecided", "vCPU_hours": 0.15, "longest_run": "Our DFT code, BLYP single point with band energies (3 atoms, 2,916 k-points, bands at 300 k-points, spin-polarised): 28 s on 4 vCPUs (Intel Xeon)"}, {"method": "PBE", "program": "VASP 6.6.1", "values": {"volume": 23.04, "a": 3.609, "c": 18.385}, "minus_measured": {"volume": 0.33, "a": -0.016, "c": 0.421}, "volume_above_measured_percent": 1.4, "magnetic_order": "ferromagnetic, too faint to trust"}, {"method": "PBE", "program": "our DFT code", "values": {"volume": 23.06, "a": 3.609, "c": 18.396}, "minus_measured": {"volume": 0.35, "a": -0.016, "c": 0.432}, "volume_above_measured_percent": 1.5, "magnetic_order": "ferromagnetic, undecided", "vCPU_hours": 0.26, "longest_run": "Our DFT code, PBE single point (6 atoms, 250 k-points, spin-polarised, light settings): 19 s on 4 vCPUs (Intel Xeon)"}, {"method": "PBEsol", "program": "our DFT code", "values": {"volume": 22.3, "a": 3.565, "c": 18.233}, "minus_measured": {"volume": -0.41, "a": -0.06, "c": 0.269}, "volume_above_measured_percent": -1.8, "magnetic_order": "ferromagnetic, undecided", "vCPU_hours": 0.2, "longest_run": "Our DFT code, PBEsol relaxation (3 atoms, 4,000 k-points, spin-polarised, 3 steps): 21 s on 16 vCPUs (Intel Xeon)"}, {"method": "PBEsol", "program": "VASP 6.6.1", "values": {"volume": 22.29, "a": 3.566, "c": 18.215}, "minus_measured": {"volume": -0.42, "a": -0.059, "c": 0.251}, "volume_above_measured_percent": -1.9, "magnetic_order": "ferromagnetic, too faint to trust"}, {"method": "revPBE", "program": "our DFT code", "values": {"volume": 23.51, "a": 3.632, "c": 18.518}, "minus_measured": {"volume": 0.8, "a": 0.007, "c": 0.554}, "volume_above_measured_percent": 3.5, "magnetic_order": "ferromagnetic, undecided", "vCPU_hours": 0.29, "longest_run": "Our DFT code, revPBE relaxation (3 atoms, 4,000 k-points, spin-polarised, 5 steps): 37 s on 4 vCPUs (Intel Xeon)"}, {"method": "RPBE", "program": "our DFT code", "values": {"volume": 23.67, "a": 3.64, "c": 18.56}, "minus_measured": {"volume": 0.96, "a": 0.015, "c": 0.596}, "volume_above_measured_percent": 4.2, "magnetic_order": "ferromagnetic, undecided", "vCPU_hours": 0.32, "longest_run": "Our DFT code, RPBE relaxation (3 atoms, 3,200 k-points, spin-polarised, 5 steps): 69 s on 4 vCPUs (Intel Xeon)"}], "GGAs with dispersion forces": [{"method": "BEEF-vdW", "program": "VASP 6.6.1", "values": {"volume": 23.07, "a": 3.614, "c": 18.357}, "minus_measured": {"volume": 0.36, "a": -0.011, "c": 0.393}, "volume_above_measured_percent": 1.6, "magnetic_order": "ferromagnetic, too faint to trust"}, {"method": "optB86b-vdW", "program": "VASP 6.6.1", "values": {"volume": 22.5, "a": 3.585, "c": 18.187}, "minus_measured": {"volume": -0.21, "a": -0.04, "c": 0.223}, "volume_above_measured_percent": -1.0, "magnetic_order": "ferromagnetic, undecided"}, {"method": "PBE+D3", "program": "our DFT code", "values": {"volume": 22.29, "a": 3.576, "c": 18.114}, "minus_measured": {"volume": -0.42, "a": -0.049, "c": 0.15}, "volume_above_measured_percent": -1.9, "magnetic_order": "ferromagnetic, undecided", "vCPU_hours": 0.17, "longest_run": "Our DFT code, PBE+D3 single point with band energies (3 atoms, 4,000 k-points, bands at 300 k-points, spin-polarised): 12 s on 4 vCPUs (AMD EPYC)"}, {"method": "rev-vdW-DF2", "program": "VASP 6.6.1", "values": {"volume": 22.53, "a": 3.586, "c": 18.199}, "minus_measured": {"volume": -0.18, "a": -0.039, "c": 0.235}, "volume_above_measured_percent": -0.8, "magnetic_order": "ferromagnetic, undecided"}, {"method": "revPBE+D3", "program": "our DFT code", "values": {"volume": 22.1, "a": 3.57, "c": 18.02}, "minus_measured": {"volume": -0.61, "a": -0.055, "c": 0.056}, "volume_above_measured_percent": -2.7, "magnetic_order": "ferromagnetic, undecided", "vCPU_hours": 0.22, "longest_run": "Our DFT code, revPBE+D3 single point (6 atoms, 2,000 k-points, spin-polarised): 34 s on 4 vCPUs (Intel Xeon)"}, {"method": "rVV10", "program": "VASP 6.6.1", "values": {"volume": 23.07, "a": 3.625, "c": 18.247}, "minus_measured": {"volume": 0.36, "a": 0.0, "c": 0.283}, "volume_above_measured_percent": 1.6, "magnetic_order": "ferromagnetic, too faint to trust"}, {"method": "vdW-DF-cx", "program": "VASP 6.6.1", "values": {"volume": 22.33, "a": 3.575, "c": 18.162}, "minus_measured": {"volume": -0.38, "a": -0.05, "c": 0.198}, "volume_above_measured_percent": -1.7, "magnetic_order": "ferromagnetic, undecided"}, {"method": "vdW-DF2", "program": "VASP 6.6.1", "values": {"volume": 23.83, "a": 3.668, "c": 18.401}, "minus_measured": {"volume": 1.12, "a": 0.043, "c": 0.437}, "volume_above_measured_percent": 4.9, "magnetic_order": "ferromagnetic, undecided"}, {"method": "vdW-DF3-opt2", "program": "VASP 6.6.1", "values": {"volume": 22.42, "a": 3.581, "c": 18.176}, "minus_measured": {"volume": -0.29, "a": -0.044, "c": 0.212}, "volume_above_measured_percent": -1.3, "magnetic_order": "ferromagnetic, undecided"}], "meta-GGAs": [{"method": "LAK", "program": "VASP 6.6.1", "values": {"volume": 23.69, "a": 3.655, "c": 18.435}, "minus_measured": {"volume": 0.98, "a": 0.03, "c": 0.471}, "volume_above_measured_percent": 4.3, "magnetic_order": "ferromagnetic, too faint to trust"}, {"method": "MS2", "program": "VASP 6.6.1", "notes": ["In our tests on magnetic metals, MS2's runs in VASP on one structure settled in states up to 0.17 eV per atom apart."], "values": {"volume": 22.89, "a": 3.609, "c": 18.262}, "minus_measured": {"volume": 0.18, "a": -0.016, "c": 0.298}, "volume_above_measured_percent": 0.8, "magnetic_order": "ferromagnetic, undecided"}, {"method": "revTPSS", "program": "VASP 6.6.1", "values": {"volume": 22.86, "a": 3.604, "c": 18.285}, "minus_measured": {"volume": 0.15, "a": -0.021, "c": 0.321}, "volume_above_measured_percent": 0.6, "magnetic_order": "ferromagnetic, undecided"}, {"method": "r²SCAN", "program": "our DFT code", "values": {"volume": 23.18, "a": 3.619, "c": 18.397}, "minus_measured": {"volume": 0.47, "a": -0.006, "c": 0.433}, "volume_above_measured_percent": 2.0, "magnetic_order": "ferromagnetic, too faint to trust", "vCPU_hours": 0.51, "longest_run": "Our DFT code, r²SCAN relaxation (6 atoms, 2,000 k-points, spin-polarised, 4 steps): 76 s on 4 vCPUs (Intel Xeon)"}, {"method": "r²SCAN", "program": "VASP 6.6.1", "values": {"volume": 23.18, "a": 3.62, "c": 18.387}, "minus_measured": {"volume": 0.47, "a": -0.005, "c": 0.423}, "volume_above_measured_percent": 2.1, "magnetic_order": "ferromagnetic, too faint to trust"}, {"method": "r²SCAN", "program": "ABINIT 10.8.3", "values": {"volume": 23.21, "a": 3.62, "c": 18.407}, "minus_measured": {"volume": 0.5, "a": -0.005, "c": 0.443}, "volume_above_measured_percent": 2.2, "magnetic_order": "ferromagnetic, too faint to trust"}, {"method": "r²SCAN+D3", "program": "our DFT code", "values": {"volume": 22.83, "a": 3.604, "c": 18.267}, "minus_measured": {"volume": 0.12, "a": -0.021, "c": 0.303}, "volume_above_measured_percent": 0.5, "magnetic_order": "ferromagnetic, too faint to trust", "vCPU_hours": 0.47, "longest_run": "Our DFT code, r²SCAN+D3 relaxation (6 atoms, 2,000 k-points, spin-polarised, 4 steps): 78 s on 4 vCPUs (Intel Xeon)"}, {"method": "r²SCAN+D4", "program": "our DFT code", "values": {"volume": 22.99, "a": 3.611, "c": 18.324}, "minus_measured": {"volume": 0.28, "a": -0.014, "c": 0.36}, "volume_above_measured_percent": 1.2, "magnetic_order": "ferromagnetic, too faint to trust", "vCPU_hours": 0.47, "longest_run": "Our DFT code, r²SCAN+D4 single point with band energies (3 atoms, 4,000 k-points, bands at 300 k-points, spin-polarised): 67 s on 4 vCPUs (Intel Xeon)"}, {"method": "r²SCAN+rVV10", "program": "our DFT code", "values": {"volume": 22.95, "a": 3.609, "c": 18.311}, "minus_measured": {"volume": 0.24, "a": -0.016, "c": 0.347}, "volume_above_measured_percent": 1.0, "magnetic_order": "ferromagnetic, too faint to trust", "vCPU_hours": 0.43, "longest_run": "Our DFT code, r²SCAN+rVV10 relaxation (3 atoms, 4,000 k-points, spin-polarised, 4 steps): 78 s on 4 vCPUs (Intel Xeon)"}, {"method": "SCAN", "program": "VASP 6.6.1", "values": {"volume": 23.08, "a": 3.614, "c": 18.365}, "minus_measured": {"volume": 0.37, "a": -0.011, "c": 0.401}, "volume_above_measured_percent": 1.6, "magnetic_order": "ferromagnetic, undecided"}], "hybrid functionals": [{"method": "B3LYP", "program": "our DFT code", "values": {"volume": 23.48, "a": 3.657, "c": 18.241}, "minus_measured": {"volume": 0.77, "a": 0.032, "c": 0.277}, "volume_above_measured_percent": 3.4, "magnetic_order": "none", "vCPU_hours": 6.8, "longest_run": "Our DFT code, B3LYP relaxation (3 atoms, 432 k-points, spin-polarised, 7 steps): 11 min on 16 vCPUs (AMD EPYC)"}, {"method": "HSE06", "program": "our DFT code", "values": {"volume": 23.05, "a": 3.611, "c": 18.378}, "minus_measured": {"volume": 0.34, "a": -0.014, "c": 0.414}, "volume_above_measured_percent": 1.5, "magnetic_order": "ferromagnetic, too faint to trust", "vCPU_hours": 2.9, "longest_run": "Our DFT code, HSE06 relaxation (3 atoms, 432 k-points, spin-polarised, 6 steps): 7.2 min on 16 vCPUs (Intel Xeon)"}, {"method": "HSE06", "program": "VASP 6.6.1", "values": {"volume": 23.04, "a": 3.613, "c": 18.34}, "minus_measured": {"volume": 0.33, "a": -0.012, "c": 0.376}, "volume_above_measured_percent": 1.4, "magnetic_order": "ferromagnetic, too faint to trust"}, {"method": "HSE06+D3", "program": "our DFT code", "values": {"volume": 22.0, "a": 3.565, "c": 17.991}, "minus_measured": {"volume": -0.71, "a": -0.06, "c": 0.027}, "volume_above_measured_percent": -3.1, "magnetic_order": "ferromagnetic, too faint to trust", "vCPU_hours": 3.0, "longest_run": "Our DFT code, HSE06+D3 relaxation (3 atoms, 432 k-points, spin-polarised, 6 steps): 6.8 min on 16 vCPUs (Intel Xeon)"}, {"method": "HSEsol", "program": "our DFT code", "values": {"volume": 22.55, "a": 3.582, "c": 18.259}, "minus_measured": {"volume": -0.16, "a": -0.043, "c": 0.295}, "volume_above_measured_percent": -0.7, "magnetic_order": "ferromagnetic, too faint to trust", "vCPU_hours": 2.1, "longest_run": "Our DFT code, HSEsol relaxation (3 atoms, 432 k-points, 6 steps): 2.8 min on 16 vCPUs (Intel Xeon)"}, {"method": "PBE0", "program": "our DFT code", "values": {"volume": 23.03, "a": 3.631, "c": 18.157}, "minus_measured": {"volume": 0.32, "a": 0.006, "c": 0.193}, "volume_above_measured_percent": 1.4, "magnetic_order": "none", "vCPU_hours": 2.3, "longest_run": "Our DFT code, PBE0 relaxation (3 atoms, 432 k-points, spin-polarised, 6 steps): 4.8 min on 16 vCPUs (AMD EPYC)"}, {"method": "r²SCAN0", "program": "our DFT code", "values": {"volume": 23.14, "a": 3.636, "c": 18.194}, "minus_measured": {"volume": 0.43, "a": 0.011, "c": 0.23}, "volume_above_measured_percent": 1.9, "magnetic_order": "none", "vCPU_hours": 2.1, "longest_run": "Our DFT code, r²SCAN0 relaxation (3 atoms, 432 k-points, spin-polarised, 4 steps): 4.4 min on 16 vCPUs (Intel Xeon)"}, {"method": "r²SCANh", "program": "our DFT code", "values": {"volume": 23.19, "a": 3.619, "c": 18.404}, "minus_measured": {"volume": 0.48, "a": -0.006, "c": 0.44}, "volume_above_measured_percent": 2.1, "magnetic_order": "ferromagnetic, too faint to trust", "vCPU_hours": 1.1, "longest_run": "Our DFT code, r²SCANh relaxation (3 atoms, 432 k-points, spin-polarised, 4 steps): 2.3 min on 16 vCPUs (AMD EPYC)"}]}, "without_a_value": [{"methods": ["AM05 in VASP"], "why": "Our set-up doesn't run it."}, {"methods": ["optB88-vdW in VASP"], "why": "Our set-up doesn't run it."}, {"methods": ["r²SCAN-L in VASP"], "why": "Our set-up doesn't run it."}, {"methods": ["OFR2 in VASP"], "why": "Our set-up doesn't run it."}]}